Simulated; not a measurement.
{"formula": "CeO2", "space_group": "Fm-3m", "property": "heat capacity and entropy", "units": {"heat capacity": "J/(K·mol of atoms)", "standard entropy": "J/(K·mol of atoms)"}, "notes": ["A measured heat capacity is at constant pressure, and so tends to lie above one at constant volume. It also includes any share of the spins and of the conduction electrons.", "A measured entropy includes any share of the spins and of the conduction electrons, and what expansion adds, which a value at a fixed volume leaves out.", "The starting structure is a measured one from the Crystallography Open Database, with 3 atoms in the primitive cell.", "A method without structure_from relaxed the crystal itself. Its time sums all of its runs on this crystal, with any search of magnetic orders. A method with structure_from starts from that ground state, whose runs its time leaves out, and so does one with relaxed_again_from, which then relaxes the crystal by its own method. Runs on elements and free atoms, which many crystals share, are mostly left out too. Machines differ, so like runs' times can differ severalfold. K-points are counted before symmetry."], "measured": [{"quantity": "heat capacity", "value": 20.53, "conditions": "at 298 K", "source": "quoted by the CRC Handbook of Chemistry and Physics, 2000"}, {"quantity": "standard entropy", "value": 20.77, "conditions": "at 298 K", "source": "quoted by the CRC Handbook of Chemistry and Physics, 2000"}], "calculated": {"learned potentials": [{"method": "PET-OMat", "program": "the learned potential PET-OMat", "relaxed_again_from": "r²SCAN", "calculation": "harmonic phonons in a learned potential", "qualified_as": {"heat capacity": "harmonic, at constant volume, on a structure that the potential relaxed and DFT didn't, at 298 K", "standard entropy": "harmonic, on a structure that the potential relaxed and DFT didn't, at 298 K"}, "values": {"heat capacity": 21.0, "standard entropy": 22.6}, "minus_measured": {"heat capacity": 0.5, "standard entropy": 1.8}, "vCPU_hours": 0.027, "longest_run": "phonopy, phonon spectrum and thermal properties from given force constants (3 atoms): 2 s on 4 vCPUs (AMD EPYC)"}, {"method": "PET-OMat, quasi-harmonic to first order, at constant pressure, on a structure that the potential relaxed and DFT didn't, at 300 K", "program": "the learned potential PET-OMat", "relaxed_again_from": "r²SCAN", "calculation": "quasi-harmonic phonons in a learned potential", "values": {"heat capacity": 21.6}, "minus_measured": {"heat capacity": 1.1}, "vCPU_hours": 0.038, "longest_run": "The learned potential PET-OMat, relaxation, and quasi-harmonic phonons in supercells (3-atom unit cell): 24 s on 4 vCPUs (AMD EPYC)"}], "GGAs": [{"method": "PBEsol", "program": "dft", "relaxed_again_from": "r²SCAN", "calculation": "harmonic phonons", "qualified_as": {"heat capacity": "harmonic, at constant volume, at 298 K, on the crystal relaxed again in that", "standard entropy": "harmonic, at 298 K, on the crystal relaxed again in that"}, "values": {"heat capacity": 20.6, "standard entropy": 21.4}, "minus_measured": {"heat capacity": 0.1, "standard entropy": 0.6}, "vCPU_hours": 2.0, "longest_run": "PBEsol single point (24 atoms, 64 k-points): 1.7 min on 4 vCPUs (Intel Xeon)"}, {"method": "PBEsol, quasi-harmonic to first order, at constant pressure, with the electrons' part, if any, at 300 K, on the crystal relaxed again in that", "program": "The DFT code; the learned potential PET-OMat", "relaxed_again_from": "r²SCAN", "calculation": "quasi-harmonic phonons", "notes": ["Learned potentials only chose its wavevectors and screened its stability."], "values": {"heat capacity": 21.2}, "minus_measured": {"heat capacity": 0.7}, "vCPU_hours": 0.39, "longest_run": "PBEsol single point (12 atoms, 128 k-points): 30 s on 4 vCPUs (Intel Xeon Platinum 8488C)"}], "meta-GGAs": [{"method": "r²SCAN", "program": "dft", "structure_from": "r²SCAN", "calculation": "harmonic phonons", "qualified_as": {"heat capacity": "harmonic, at constant volume, at 298 K", "standard entropy": "harmonic, at 298 K"}, "values": {"heat capacity": 20.6, "standard entropy": 21.7}, "minus_measured": {"heat capacity": 0.1, "standard entropy": 0.9}, "vCPU_hours": 9.6, "longest_run": "r²SCAN single point (12 atoms, 128 k-points): 3.0 min on 4 vCPUs (Intel Xeon)"}, {"method": "r²SCAN, quasi-harmonic to first order, at constant pressure, with the electrons' part, if any, at 300 K", "program": "The DFT code; the learned potential PET-OMat", "structure_from": "r²SCAN", "calculation": "quasi-harmonic phonons", "notes": ["Learned potentials only chose its wavevectors and screened its stability."], "values": {"heat capacity": 21.2}, "minus_measured": {"heat capacity": 0.7}, "vCPU_hours": 1.9, "longest_run": "r²SCAN single point (12 atoms, 160 k-points): 2.0 min on 4 vCPUs (Intel Xeon)"}]}, "without_a_value": [{"methods": ["quasi-harmonic phonons in a learned potential (potential: PET-MAD), on r²SCAN", "harmonic phonons in a learned potential (potential: PET-MAD), on r²SCAN"]}, {"methods": ["quasi-harmonic phonons in a learned potential (potential: PET-OMAD), on r²SCAN", "harmonic phonons in a learned potential (potential: PET-OMAD), on r²SCAN"]}]}